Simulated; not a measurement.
{"formula": "Ga2S3", "space_group": "Cc", "property": "heat capacity and entropy", "units": {"heat capacity": "J/(K·mol of atoms)", "standard entropy": "J/(K·mol of atoms)"}, "notes": ["A measured heat capacity is at constant pressure, and so tends to lie above one at constant volume. It also includes any share of the spins and of the conduction electrons.", "A measured entropy includes any share of the spins and of the conduction electrons, and what expansion adds, which a value at a fixed volume leaves out.", "The starting structure is a measured one from the Crystallography Open Database, with 10 atoms in the primitive cell.", "A method without structure_from relaxed the crystal itself. Its time sums all of its runs on this crystal, with any search of magnetic orders. A method with structure_from starts from that ground state, whose runs its time leaves out, and so does one with relaxed_again_from, which then relaxes the crystal by its own method. Runs on elements and free atoms, which many crystals share, are mostly left out too. Machines differ, so like runs' times can differ severalfold. K-points are counted before symmetry."], "measured": [{"quantity": "heat capacity", "value": 22.52, "conditions": "at 298.15 K, by relaxation and Tian–Calvet calorimetry", "source": "Růžička et al., Materials, 2024"}, {"quantity": "standard entropy", "value": 28.56, "conditions": "at 298.15 K, from low-temperature heat capacities", "source": "Růžička et al., Materials, 2024"}], "calculated": {"learned potentials": [{"method": "PET-MAD", "program": "the learned potential PET-MAD", "relaxed_again_from": "r²SCAN", "calculation": "harmonic phonons in a learned potential", "qualified_as": {"heat capacity": "harmonic, at constant volume, on a structure that the potential relaxed and DFT didn't, at 298 K", "standard entropy": "harmonic, on a structure that the potential relaxed and DFT didn't, at 298 K"}, "values": {"heat capacity": 22.2, "standard entropy": 28.8}, "minus_measured": {"heat capacity": -0.3, "standard entropy": 0.2}, "vCPU_hours": 0.054, "longest_run": "phonopy, phonon spectrum and thermal properties from given force constants (10 atoms): 2 s on 4 vCPUs (AMD EPYC)"}, {"method": "PET-OMAD", "program": "the learned potential PET-OMAD", "relaxed_again_from": "r²SCAN", "calculation": "harmonic phonons in a learned potential", "qualified_as": {"heat capacity": "harmonic, at constant volume, on a structure that the potential relaxed and DFT didn't, at 298 K", "standard entropy": "harmonic, on a structure that the potential relaxed and DFT didn't, at 298 K"}, "values": {"heat capacity": 22.3, "standard entropy": 29.3}, "minus_measured": {"heat capacity": -0.2, "standard entropy": 0.7}, "vCPU_hours": 0.042, "longest_run": "phonopy, phonon spectrum and thermal properties from given force constants (10 atoms): 2 s on 4 vCPUs (AMD EPYC)"}, {"method": "PET-OMat", "program": "the learned potential PET-OMat", "relaxed_again_from": "r²SCAN", "calculation": "harmonic phonons in a learned potential", "qualified_as": {"heat capacity": "harmonic, at constant volume, on a structure that the potential relaxed and DFT didn't, at 298 K", "standard entropy": "harmonic, on a structure that the potential relaxed and DFT didn't, at 298 K"}, "values": {"heat capacity": 22.4, "standard entropy": 29.8}, "minus_measured": {"heat capacity": -0.1, "standard entropy": 1.2}, "vCPU_hours": 0.024, "longest_run": "phonopy, phonon spectrum and thermal properties from given force constants (10 atoms): 2 s on 4 vCPUs (AMD EPYC)"}], "GGAs": [{"method": "PBEsol", "program": "dft", "relaxed_again_from": "r²SCAN", "calculation": "harmonic phonons", "qualified_as": {"heat capacity": "harmonic, at constant volume, at 298 K, on the crystal relaxed again in that", "standard entropy": "harmonic, at 298 K, on the crystal relaxed again in that"}, "values": {"heat capacity": 22.2, "standard entropy": 29.1}, "minus_measured": {"heat capacity": -0.3, "standard entropy": 0.5}, "vCPU_hours": 5.3, "longest_run": "PBEsol single point (20 atoms, 64 k-points): 39 s on 16 vCPUs (Intel Xeon)"}], "meta-GGAs": [{"method": "r²SCAN", "program": "dft", "structure_from": "r²SCAN", "calculation": "harmonic phonons", "qualified_as": {"heat capacity": "harmonic, at constant volume, at 298 K", "standard entropy": "harmonic, at 298 K"}, "values": {"heat capacity": 22.1, "standard entropy": 28.4}, "minus_measured": {"heat capacity": -0.4, "standard entropy": -0.2}, "vCPU_hours": 7.9, "longest_run": "r²SCAN single point (10 atoms, 128 k-points): 52 s on 4 vCPUs (Intel Xeon)"}]}}